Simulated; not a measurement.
{"formula": "Co3Sn2S2", "space_group": "R-3m", "property": "cell", "units": {"volume": "Å³ per atom", "a": "Å", "c": "Å"}, "notes": ["The measured volume is a single paper's, mostly at room temperature, and other papers' can differ from it by 1 or 2%.", "A calculated cell leaves out zero-point and thermal expansion, unless its method names them.", "The starting structure is a measured one from the Crystallography Open Database, with 7 atoms in the primitive cell.", "The ground states with a U are in PBE+U (U = 3.32 eV on Co).", "Each ground state has the lowest of a few collinear magnetic orders, which needn't be the real crystal's.", "A method without structure_from relaxed the crystal itself. Its time sums all of its runs on this crystal, with any search of magnetic orders. A method with structure_from starts from that ground state, whose runs its time leaves out, and so does one with relaxed_again_from, which then relaxes the crystal by its own method. Runs on elements and free atoms, which many crystals share, are mostly left out too. Machines differ, so like runs' times can differ severalfold. K-points are counted before symmetry."], "notes_on_several_methods": [{"methods": ["LDA", "AM05", "BLYP", "PBE", "PBEsol", "revPBE", "RPBE", "BEEF-vdW", "optB86b-vdW", "optB88-vdW", "PBE+D3", "rev-vdW-DF2", "revPBE+D3", "rVV10", "vdW-DF-cx", "vdW-DF2", "vdW-DF3-opt2", "LAK", "MS2", "OFR2", "r²SCAN", "r²SCAN+D3", "r²SCAN+D4", "r²SCAN+rVV10"], "note": "The ground state's runs didn't search the filling of the open d or f shell, so a state of lower energy, perhaps with a gap, may have been missed."}], "measured": [{"quantity": "volume", "value": 15.54, "conditions": "at an unlisted temperature", "source": "Solid State Sciences 11, 513, 2009; COD 1528948"}, {"quantity": "a", "value": 5.357, "conditions": "at an unlisted temperature", "source": "Solid State Sciences 11, 513, 2009; COD 1528948"}, {"quantity": "c", "value": 13.127, "conditions": "at an unlisted temperature", "source": "Solid State Sciences 11, 513, 2009; COD 1528948"}], "calculated": {"the local density approximation": [{"method": "LDA", "program": "our DFT code", "values": {"volume": 14.56, "a": 5.242, "c": 12.853}, "minus_measured": {"volume": -0.98, "a": -0.115, "c": -0.274}, "volume_above_measured_percent": -6.3, "magnetic_order": "ferromagnetic, undecided", "vCPU_hours": 0.65, "longest_run": "Our DFT code, LDA single point with band energies (7 atoms, 1,024 k-points, bands at 209 k-points, spin-polarised): 35 s on 16 vCPUs (Intel Xeon)"}], "GGAs": [{"method": "AM05", "program": "VASP 6.6.1", "values": {"volume": 14.91, "a": 5.28, "c": 12.973}, "minus_measured": {"volume": -0.63, "a": -0.077, "c": -0.154}, "volume_above_measured_percent": -4.0, "magnetic_order": "ferromagnetic"}, {"method": "BLYP", "program": "our DFT code", "values": {"volume": 17.1, "a": 5.559, "c": 13.415}, "minus_measured": {"volume": 1.56, "a": 0.202, "c": 0.288}, "volume_above_measured_percent": 10.1, "magnetic_order": "ferromagnetic", "vCPU_hours": 1.1, "longest_run": "Our DFT code, BLYP single point (7 atoms, 7×7×7 k-mesh, spin-polarised, light settings): 52 s on 4 vCPUs (Intel Xeon)"}, {"method": "PBE", "program": "our DFT code", "values": {"volume": 15.78, "a": 5.391, "c": 13.165}, "minus_measured": {"volume": 0.24, "a": 0.034, "c": 0.038}, "volume_above_measured_percent": 1.6, "magnetic_order": "ferromagnetic", "vCPU_hours": 0.69, "longest_run": "Our DFT code, PBE single point (7 atoms, 7×7×7 k-mesh, spin-polarised, light settings): 46 s on 4 vCPUs (Intel Xeon)"}, {"method": "PBEsol", "program": "our DFT code", "values": {"volume": 14.99, "a": 5.294, "c": 12.97}, "minus_measured": {"volume": -0.55, "a": -0.063, "c": -0.157}, "volume_above_measured_percent": -3.5, "magnetic_order": "ferromagnetic", "vCPU_hours": 0.88, "longest_run": "Our DFT code, PBEsol single point (7 atoms, 7×7×7 k-mesh, spin-polarised, light settings): 42 s on 4 vCPUs (Intel Xeon)"}, {"method": "revPBE", "program": "our DFT code", "values": {"volume": 16.11, "a": 5.429, "c": 13.254}, "minus_measured": {"volume": 0.57, "a": 0.072, "c": 0.127}, "volume_above_measured_percent": 3.7, "magnetic_order": "ferromagnetic", "vCPU_hours": 0.76, "longest_run": "Our DFT code, revPBE single point (7 atoms, 7×7×7 k-mesh, spin-polarised, light settings): 46 s on 4 vCPUs (Intel Xeon)"}, {"method": "RPBE", "program": "our DFT code", "values": {"volume": 16.24, "a": 5.444, "c": 13.29}, "minus_measured": {"volume": 0.7, "a": 0.087, "c": 0.163}, "volume_above_measured_percent": 4.6, "magnetic_order": "ferromagnetic", "vCPU_hours": 1.1, "longest_run": "Our DFT code, RPBE single point (7 atoms, 7×7×7 k-mesh, spin-polarised, light settings): 47 s on 4 vCPUs (Intel Xeon)"}], "GGAs with dispersion forces": [{"method": "BEEF-vdW", "program": "VASP 6.6.1", "values": {"volume": 16.07, "a": 5.422, "c": 13.253}, "minus_measured": {"volume": 0.53, "a": 0.065, "c": 0.126}, "volume_above_measured_percent": 3.4, "magnetic_order": "ferromagnetic"}, {"method": "optB86b-vdW", "program": "VASP 6.6.1", "values": {"volume": 15.4, "a": 5.345, "c": 13.068}, "minus_measured": {"volume": -0.14, "a": -0.012, "c": -0.059}, "volume_above_measured_percent": -0.9, "magnetic_order": "ferromagnetic"}, {"method": "optB88-vdW", "program": "VASP 6.6.1", "values": {"volume": 15.83, "a": 5.401, "c": 13.157}, "minus_measured": {"volume": 0.29, "a": 0.044, "c": 0.03}, "volume_above_measured_percent": 1.9, "magnetic_order": "ferromagnetic"}, {"method": "PBE+D3", "program": "our DFT code", "values": {"volume": 15.14, "a": 5.315, "c": 12.995}, "minus_measured": {"volume": -0.4, "a": -0.042, "c": -0.132}, "volume_above_measured_percent": -2.6, "magnetic_order": "ferromagnetic", "vCPU_hours": 0.86, "longest_run": "Our DFT code, PBE+D3 single point (14 atoms, 200 k-points, spin-polarised, light settings): 44 s on 16 vCPUs (Intel Xeon)"}, {"method": "rev-vdW-DF2", "program": "VASP 6.6.1", "values": {"volume": 15.47, "a": 5.353, "c": 13.091}, "minus_measured": {"volume": -0.07, "a": -0.004, "c": -0.036}, "volume_above_measured_percent": -0.4, "magnetic_order": "ferromagnetic"}, {"method": "revPBE+D3", "program": "our DFT code", "values": {"volume": 14.86, "a": 5.28, "c": 12.927}, "minus_measured": {"volume": -0.68, "a": -0.077, "c": -0.2}, "volume_above_measured_percent": -4.3, "magnetic_order": "ferromagnetic", "vCPU_hours": 0.78, "longest_run": "Our DFT code, revPBE+D3 single point (7 atoms, 7×7×7 k-mesh, spin-polarised, light settings): 45 s on 4 vCPUs (Intel Xeon)"}, {"method": "rVV10", "program": "VASP 6.6.1", "values": {"volume": 16.24, "a": 5.446, "c": 13.272}, "minus_measured": {"volume": 0.7, "a": 0.089, "c": 0.145}, "volume_above_measured_percent": 4.5, "magnetic_order": "ferromagnetic"}, {"method": "vdW-DF-cx", "program": "VASP 6.6.1", "values": {"volume": 15.12, "a": 5.309, "c": 13.007}, "minus_measured": {"volume": -0.42, "a": -0.048, "c": -0.12}, "volume_above_measured_percent": -2.7, "magnetic_order": "ferromagnetic"}, {"method": "vdW-DF2", "program": "VASP 6.6.1", "values": {"volume": 17.77, "a": 5.634, "c": 13.575}, "minus_measured": {"volume": 2.23, "a": 0.277, "c": 0.448}, "volume_above_measured_percent": 14.4, "magnetic_order": "ferromagnetic"}, {"method": "vdW-DF3-opt2", "program": "VASP 6.6.1", "values": {"volume": 15.4, "a": 5.348, "c": 13.06}, "minus_measured": {"volume": -0.14, "a": -0.009, "c": -0.067}, "volume_above_measured_percent": -0.9, "magnetic_order": "ferromagnetic"}], "meta-GGAs": [{"method": "LAK", "program": "VASP 6.6.1", "values": {"volume": 17.41, "a": 5.546, "c": 13.728}, "minus_measured": {"volume": 1.87, "a": 0.189, "c": 0.601}, "volume_above_measured_percent": 12.1, "magnetic_order": "ferromagnetic"}, {"method": "MS2", "program": "VASP 6.6.1", "notes": ["In our tests on magnetic metals, MS2's runs in VASP on one structure settled in states up to 0.17 eV per atom apart."], "values": {"volume": 15.53, "a": 5.359, "c": 13.108}, "minus_measured": {"volume": -0.01, "a": 0.002, "c": -0.019}, "volume_above_measured_percent": 0.0, "magnetic_order": "ferromagnetic, undecided"}, {"method": "OFR2", "program": "VASP 6.6.1", "values": {"volume": 15.18, "a": 5.326, "c": 12.973}, "minus_measured": {"volume": -0.36, "a": -0.031, "c": -0.154}, "volume_above_measured_percent": -2.3, "magnetic_order": "ferromagnetic"}, {"method": "r²SCAN", "program": "our DFT code", "values": {"volume": 15.43, "a": 5.362, "c": 13.012}, "minus_measured": {"volume": -0.11, "a": 0.005, "c": -0.115}, "volume_above_measured_percent": -0.7, "magnetic_order": "ferromagnetic, undecided", "vCPU_hours": 1.1, "H100_GPU_hours": 0.001, "longest_run": "Our DFT code, r²SCAN single point (7 atoms, 7×7×7 k-mesh, spin-polarised, light settings): 2.0 min on 4 vCPUs (Intel Xeon Platinum 8259CL)"}, {"method": "r²SCAN", "program": "VASP 6.6.1", "values": {"volume": 15.43, "a": 5.36, "c": 13.02}, "minus_measured": {"volume": -0.11, "a": 0.003, "c": -0.107}, "volume_above_measured_percent": -0.7, "magnetic_order": "ferromagnetic, undecided"}, {"method": "r²SCAN+D3", "program": "our DFT code", "values": {"volume": 15.14, "a": 5.326, "c": 12.943}, "minus_measured": {"volume": -0.4, "a": -0.031, "c": -0.184}, "volume_above_measured_percent": -2.5, "magnetic_order": "ferromagnetic", "vCPU_hours": 1.4, "longest_run": "Our DFT code, r²SCAN+D3 single point (7 atoms, 7×7×7 k-mesh, spin-polarised, light settings): 97 s on 4 vCPUs (Intel Xeon)"}, {"method": "r²SCAN+D4", "program": "our DFT code", "values": {"volume": 15.24, "a": 5.338, "c": 12.964}, "minus_measured": {"volume": -0.3, "a": -0.019, "c": -0.163}, "volume_above_measured_percent": -1.9, "magnetic_order": "ferromagnetic", "vCPU_hours": 2.0, "longest_run": "Our DFT code, r²SCAN+D4 single point (7 atoms, 7×7×7 k-mesh, spin-polarised, light settings): 99 s on 4 vCPUs (Intel Xeon)"}, {"method": "r²SCAN+rVV10", "program": "our DFT code", "values": {"volume": 15.22, "a": 5.334, "c": 12.967}, "minus_measured": {"volume": -0.32, "a": -0.023, "c": -0.16}, "volume_above_measured_percent": -2.1, "magnetic_order": "ferromagnetic", "vCPU_hours": 3.3, "longest_run": "Our DFT code, r²SCAN+rVV10 relaxation (14 atoms, 200 k-points, spin-polarised, 4 steps): 2.3 min on 16 vCPUs (Intel Xeon)"}], "functionals with a Hubbard U": [{"method": "PBE+U", "program": "our DFT code", "values": {"volume": 16.9, "a": 5.512, "c": 13.487}, "minus_measured": {"volume": 1.36, "a": 0.155, "c": 0.36}, "volume_above_measured_percent": 8.8, "magnetic_order": "ferromagnetic", "vCPU_hours": 1.8, "longest_run": "Our DFT code, PBE+U search for the lowest filling of the orbitals (7 atoms, 16 k-points, spin-polarised, light settings): 82 s on 4 vCPUs (Intel Xeon)"}], "hybrid functionals": [{"method": "B3LYP", "program": "our DFT code", "values": {"volume": 17.59, "a": 5.614, "c": 13.535}, "minus_measured": {"volume": 2.05, "a": 0.257, "c": 0.408}, "volume_above_measured_percent": 13.2, "magnetic_order": "ferromagnetic", "vCPU_hours": 24, "H100_GPU_hours": 0.001, "longest_run": "Our DFT code, B3LYP relaxation (14 atoms, 64 k-points, spin-polarised, 6 steps): 54 min on 16 vCPUs (Intel Xeon)"}, {"method": "HSE06", "program": "our DFT code", "values": {"volume": 16.36, "a": 5.456, "c": 13.325}, "minus_measured": {"volume": 0.82, "a": 0.099, "c": 0.198}, "volume_above_measured_percent": 5.3, "magnetic_order": "ferromagnetic, undecided", "vCPU_hours": 19, "H100_GPU_hours": 0.001, "longest_run": "Our DFT code, HSE06 relaxation (14 atoms, 64 k-points, spin-polarised, 7 steps): 20 min on 16 vCPUs (Intel Xeon)"}, {"method": "HSE06+D3", "program": "our DFT code", "values": {"volume": 15.36, "a": 5.333, "c": 13.095}, "minus_measured": {"volume": -0.18, "a": -0.024, "c": -0.032}, "volume_above_measured_percent": -1.1, "magnetic_order": "ferromagnetic", "vCPU_hours": 34, "longest_run": "Our DFT code, HSE06+D3 relaxation (14 atoms, 64 k-points, spin-polarised, 8 steps): 76 min on 16 vCPUs (Intel Xeon)"}, {"method": "HSEsol", "program": "our DFT code", "values": {"volume": 15.56, "a": 5.36, "c": 13.132}, "minus_measured": {"volume": 0.02, "a": 0.003, "c": 0.005}, "volume_above_measured_percent": 0.2, "magnetic_order": "ferromagnetic, undecided", "vCPU_hours": 17, "H100_GPU_hours": 0.001, "longest_run": "Our DFT code, HSEsol relaxation (14 atoms, 64 k-points, spin-polarised, 7 steps): 27 min on 16 vCPUs (Intel Xeon)"}, {"method": "PBE0", "program": "our DFT code", "values": {"volume": 16.3, "a": 5.451, "c": 13.305}, "minus_measured": {"volume": 0.76, "a": 0.094, "c": 0.178}, "volume_above_measured_percent": 4.9, "magnetic_order": "ferromagnetic, undecided", "vCPU_hours": 19, "H100_GPU_hours": 0.001, "longest_run": "Our DFT code, PBE0 relaxation (14 atoms, 64 k-points, spin-polarised, 7 steps): 26 min on 16 vCPUs (Intel Xeon)"}, {"method": "r²SCAN0", "program": "our DFT code", "values": {"volume": 16.54, "a": 5.477, "c": 13.372}, "minus_measured": {"volume": 1.0, "a": 0.12, "c": 0.245}, "volume_above_measured_percent": 6.5, "magnetic_order": "ferromagnetic, undecided", "vCPU_hours": 34, "H100_GPU_hours": 0.001, "longest_run": "Our DFT code, r²SCAN0 relaxation (14 atoms, 64 k-points, spin-polarised, 6 steps): 60 min on 16 vCPUs (Intel Xeon)"}, {"method": "r²SCANh", "program": "our DFT code", "values": {"volume": 16.15, "a": 5.437, "c": 13.244}, "minus_measured": {"volume": 0.61, "a": 0.08, "c": 0.117}, "volume_above_measured_percent": 3.9, "magnetic_order": "ferromagnetic", "vCPU_hours": 17, "H100_GPU_hours": 0.001, "longest_run": "Our DFT code, r²SCANh relaxation (14 atoms, 64 k-points, spin-polarised, 4 steps): 20 min on 16 vCPUs (Intel Xeon)"}]}, "without_a_value": [{"methods": ["SCAN in VASP"], "why": "Our set-up doesn't run it."}, {"methods": ["revTPSS in VASP"], "why": "Our set-up doesn't run it."}]}